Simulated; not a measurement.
{"formula": "NaI", "space_group": "Fm-3m", "property": "optical phonons", "units": {"highest phonon at Γ without LO–TO splitting": "cm⁻¹"}, "notes": ["A measured frequency includes anharmonicity, which a harmonic one leaves out, and a mode that the measurement doesn't see can lie higher.", "The starting structure is a measured one from the Crystallography Open Database, with 2 atoms in the primitive cell.", "A method without structure_from relaxed the crystal itself. Its time sums all of its runs on this crystal, with any search of magnetic orders. A method with structure_from starts from that ground state, whose runs its time leaves out, and so does one with relaxed_again_from, which then relaxes the crystal by its own method. Runs on elements and free atoms, which many crystals share, are mostly left out too. Machines differ, so like runs' times can differ severalfold. K-points are counted before symmetry."], "measured": [{"quantity": "highest zone-centre phonon that isn't an LO mode", "value": 115, "conditions": "at room temperature, by far-infrared transmission, on a film", "source": "Fuller, thesis, 1965"}], "calculated": {"learned potentials": [{"method": "PET-MAD, harmonic, on a structure that the potential relaxed and DFT didn't", "program": "the learned potential PET-MAD", "relaxed_again_from": "r²SCAN+rVV10", "calculation": "harmonic phonons in a learned potential", "values": {"highest phonon at Γ without LO–TO splitting": 116}, "minus_measured": {"highest phonon at Γ without LO–TO splitting": 1}, "vCPU_hours": 0.031, "longest_run": "phonopy, phonon spectrum and thermal properties from given force constants (2 atoms): 2 s on 4 vCPUs (AMD EPYC)"}, {"method": "PET-OMAD, harmonic, on a structure that the potential relaxed and DFT didn't", "program": "the learned potential PET-OMAD", "relaxed_again_from": "r²SCAN+rVV10", "calculation": "harmonic phonons in a learned potential", "values": {"highest phonon at Γ without LO–TO splitting": 114}, "minus_measured": {"highest phonon at Γ without LO–TO splitting": -1}, "vCPU_hours": 0.027, "longest_run": "phonopy, phonon spectrum and thermal properties from given force constants (2 atoms): 2 s on 4 vCPUs (AMD EPYC)"}, {"method": "PET-OMat, harmonic, on a structure that the potential relaxed and DFT didn't", "program": "the learned potential PET-OMat", "relaxed_again_from": "r²SCAN+rVV10", "calculation": "harmonic phonons in a learned potential", "values": {"highest phonon at Γ without LO–TO splitting": 101}, "minus_measured": {"highest phonon at Γ without LO–TO splitting": -14}, "vCPU_hours": 0.024, "longest_run": "phonopy, phonon spectrum and thermal properties from given force constants (2 atoms): 1 s on 4 vCPUs (AMD EPYC)"}], "the local density approximation": [{"method": "LDA", "program": "our DFT code", "structure_from": "LDA", "calculation": "lattice dynamics at Γ", "values": {"highest phonon at Γ without LO–TO splitting": 131}, "minus_measured": {"highest phonon at Γ without LO–TO splitting": 16}, "vCPU_hours": 0.0056, "longest_run": "Our DFT code, LDA DFPT Γ-point phonons with their ground state (2 atoms, 5×5×5 k-mesh): 5 s on 4 vCPUs (Intel Xeon)"}], "GGAs": [{"method": "AM05", "program": "VASP 6.6.1", "structure_from": "AM05", "calculation": "lattice dynamics at Γ", "values": {"highest phonon at Γ without LO–TO splitting": 103}, "minus_measured": {"highest phonon at Γ without LO–TO splitting": -12}}, {"method": "BLYP", "program": "our DFT code", "structure_from": "BLYP", "calculation": "lattice dynamics at Γ", "values": {"highest phonon at Γ without LO–TO splitting": 82.4}, "minus_measured": {"highest phonon at Γ without LO–TO splitting": -32.6}, "vCPU_hours": 0.0022, "longest_run": "Our DFT code, BLYP DFPT Γ-point phonons with their ground state (2 atoms, 5×5×5 k-mesh): 2 s on 4 vCPUs (Intel Xeon)"}, {"method": "PBE", "program": "our DFT code", "structure_from": "PBE", "calculation": "lattice dynamics at Γ", "values": {"highest phonon at Γ without LO–TO splitting": 103}, "minus_measured": {"highest phonon at Γ without LO–TO splitting": -12}, "vCPU_hours": 0.0022, "longest_run": "Our DFT code, PBE DFPT Γ-point phonons with their ground state (2 atoms, 5×5×5 k-mesh): 2 s on 4 vCPUs (Intel Xeon)"}, {"method": "PBEsol", "program": "our DFT code", "structure_from": "PBEsol", "calculation": "lattice dynamics at Γ", "values": {"highest phonon at Γ without LO–TO splitting": 118}, "minus_measured": {"highest phonon at Γ without LO–TO splitting": 3}, "vCPU_hours": 0.0033, "longest_run": "Our DFT code, PBEsol DFPT Γ-point phonons with their ground state (2 atoms, 5×5×5 k-mesh): 3 s on 4 vCPUs (Intel Xeon)"}, {"method": "revPBE", "program": "our DFT code", "structure_from": "revPBE", "calculation": "lattice dynamics at Γ", "values": {"highest phonon at Γ without LO–TO splitting": 87.2}, "minus_measured": {"highest phonon at Γ without LO–TO splitting": -27.8}, "vCPU_hours": 0.0078, "longest_run": "Our DFT code, revPBE DFPT Γ-point phonons with their ground state (2 atoms, 5×5×5 k-mesh): 7 s on 4 vCPUs (Intel Xeon)"}, {"method": "RPBE", "program": "our DFT code", "structure_from": "RPBE", "calculation": "lattice dynamics at Γ", "values": {"highest phonon at Γ without LO–TO splitting": 85.1}, "minus_measured": {"highest phonon at Γ without LO–TO splitting": -29.9}, "vCPU_hours": 0.0033, "longest_run": "Our DFT code, RPBE DFPT Γ-point phonons with their ground state (2 atoms, 5×5×5 k-mesh): 3 s on 4 vCPUs (Intel Xeon)"}], "GGAs with dispersion forces": [{"method": "BEEF-vdW", "program": "VASP 6.6.1", "structure_from": "BEEF-vdW", "calculation": "lattice dynamics at Γ", "values": {"highest phonon at Γ without LO–TO splitting": 110}, "minus_measured": {"highest phonon at Γ without LO–TO splitting": -5}}, {"method": "optB86b-vdW", "program": "VASP 6.6.1", "structure_from": "optB86b-vdW", "calculation": "lattice dynamics at Γ", "values": {"highest phonon at Γ without LO–TO splitting": 121}, "minus_measured": {"highest phonon at Γ without LO–TO splitting": 6}}, {"method": "optB88-vdW", "program": "VASP 6.6.1", "structure_from": "optB88-vdW", "calculation": "lattice dynamics at Γ", "values": {"highest phonon at Γ without LO–TO splitting": 119}, "minus_measured": {"highest phonon at Γ without LO–TO splitting": 4}}, {"method": "PBE+D3", "program": "our DFT code", "structure_from": "PBE+D3", "calculation": "lattice dynamics at Γ", "values": {"highest phonon at Γ without LO–TO splitting": 128}, "minus_measured": {"highest phonon at Γ without LO–TO splitting": 13}, "vCPU_hours": 0.0022, "longest_run": "Our DFT code, PBE+D3 DFPT Γ-point phonons with their ground state (2 atoms, 5×5×5 k-mesh): 2 s on 4 vCPUs (Intel Xeon)"}, {"method": "rev-vdW-DF2", "program": "VASP 6.6.1", "structure_from": "rev-vdW-DF2", "calculation": "lattice dynamics at Γ", "values": {"highest phonon at Γ without LO–TO splitting": 118}, "minus_measured": {"highest phonon at Γ without LO–TO splitting": 3}}, {"method": "revPBE+D3", "program": "our DFT code", "structure_from": "revPBE+D3", "calculation": "lattice dynamics at Γ", "values": {"highest phonon at Γ without LO–TO splitting": 135}, "minus_measured": {"highest phonon at Γ without LO–TO splitting": 20}, "vCPU_hours": 0.0056, "longest_run": "Our DFT code, revPBE+D3 DFPT Γ-point phonons with their ground state (2 atoms, 5×5×5 k-mesh): 5 s on 4 vCPUs (Intel Xeon)"}, {"method": "rVV10", "program": "VASP 6.6.1", "structure_from": "rVV10", "calculation": "lattice dynamics at Γ", "values": {"highest phonon at Γ without LO–TO splitting": 119}, "minus_measured": {"highest phonon at Γ without LO–TO splitting": 4}}, {"method": "vdW-DF-cx", "program": "VASP 6.6.1", "structure_from": "vdW-DF-cx", "calculation": "lattice dynamics at Γ", "values": {"highest phonon at Γ without LO–TO splitting": 122}, "minus_measured": {"highest phonon at Γ without LO–TO splitting": 7}}, {"method": "vdW-DF2", "program": "VASP 6.6.1", "structure_from": "vdW-DF2", "calculation": "lattice dynamics at Γ", "values": {"highest phonon at Γ without LO–TO splitting": 104}, "minus_measured": {"highest phonon at Γ without LO–TO splitting": -11}}, {"method": "vdW-DF3-opt2", "program": "VASP 6.6.1", "structure_from": "vdW-DF3-opt2", "calculation": "lattice dynamics at Γ", "values": {"highest phonon at Γ without LO–TO splitting": 122}, "minus_measured": {"highest phonon at Γ without LO–TO splitting": 7}}], "meta-GGAs": [{"method": "LAK", "program": "VASP 6.6.1", "structure_from": "LAK", "calculation": "lattice dynamics at Γ", "values": {"highest phonon at Γ without LO–TO splitting": 107}, "minus_measured": {"highest phonon at Γ without LO–TO splitting": -8}}, {"method": "MS2", "program": "VASP 6.6.1", "structure_from": "MS2", "calculation": "lattice dynamics at Γ", "values": {"highest phonon at Γ without LO–TO splitting": 112}, "minus_measured": {"highest phonon at Γ without LO–TO splitting": -3}}, {"method": "OFR2", "program": "VASP 6.6.1", "structure_from": "OFR2", "calculation": "lattice dynamics at Γ", "values": {"highest phonon at Γ without LO–TO splitting": 120}, "minus_measured": {"highest phonon at Γ without LO–TO splitting": 5}}, {"method": "revTPSS", "program": "VASP 6.6.1", "structure_from": "revTPSS", "calculation": "lattice dynamics at Γ", "values": {"highest phonon at Γ without LO–TO splitting": 114}, "minus_measured": {"highest phonon at Γ without LO–TO splitting": -1}}, {"method": "r²SCAN", "program": "our DFT code", "structure_from": "r²SCAN", "calculation": "lattice dynamics at Γ", "values": {"highest phonon at Γ without LO–TO splitting": 116}, "minus_measured": {"highest phonon at Γ without LO–TO splitting": 1}, "vCPU_hours": 0.014, "longest_run": "Our DFT code, r²SCAN DFPT Γ-point phonons with their ground state (2 atoms, 5×5×5 k-mesh): 13 s on 4 vCPUs (Intel Xeon)"}, {"method": "r²SCAN+D3", "program": "our DFT code", "structure_from": "r²SCAN+D3", "calculation": "lattice dynamics at Γ", "values": {"highest phonon at Γ without LO–TO splitting": 126}, "minus_measured": {"highest phonon at Γ without LO–TO splitting": 11}, "vCPU_hours": 0.0056, "longest_run": "Our DFT code, r²SCAN+D3 DFPT Γ-point phonons with their ground state (2 atoms, 5×5×5 k-mesh): 5 s on 4 vCPUs (Intel Xeon)"}, {"method": "r²SCAN+D4", "program": "our DFT code", "structure_from": "r²SCAN+D4", "calculation": "lattice dynamics at Γ", "values": {"highest phonon at Γ without LO–TO splitting": 120}, "minus_measured": {"highest phonon at Γ without LO–TO splitting": 5}, "vCPU_hours": 0.0089, "longest_run": "Our DFT code, r²SCAN+D4 finite-difference Γ-point phonons with their ground state (2 atoms, 5×5×5 k-mesh): 8 s on 4 vCPUs (Intel Xeon)"}, {"method": "r²SCAN+rVV10", "program": "our DFT code", "structure_from": "r²SCAN+rVV10", "calculation": "lattice dynamics at Γ", "values": {"highest phonon at Γ without LO–TO splitting": 126}, "minus_measured": {"highest phonon at Γ without LO–TO splitting": 11}, "vCPU_hours": 0.034, "longest_run": "Our DFT code, r²SCAN+rVV10 finite-difference Γ-point phonons with their ground state (2 atoms, 5×5×5 k-mesh): 31 s on 4 vCPUs (Intel Xeon)"}, {"method": "r²SCAN-L", "program": "VASP 6.6.1", "structure_from": "r²SCAN-L", "calculation": "lattice dynamics at Γ", "values": {"highest phonon at Γ without LO–TO splitting": 115}, "minus_measured": {"highest phonon at Γ without LO–TO splitting": 0}}, {"method": "SCAN", "program": "VASP 6.6.1", "structure_from": "SCAN", "calculation": "lattice dynamics at Γ", "values": {"highest phonon at Γ without LO–TO splitting": 119}, "minus_measured": {"highest phonon at Γ without LO–TO splitting": 4}}], "hybrid functionals": [{"method": "B3LYP", "program": "our DFT code", "structure_from": "B3LYP", "calculation": "lattice dynamics at Γ", "values": {"highest phonon at Γ without LO–TO splitting": 90.9}, "minus_measured": {"highest phonon at Γ without LO–TO splitting": -24.1}, "vCPU_hours": 0.053, "longest_run": "Our DFT code, B3LYP DFPT Γ-point phonons with their ground state (2 atoms, 5×5×5 k-mesh): 12 s on 16 vCPUs (Intel Xeon)"}, {"method": "HSE06", "program": "our DFT code", "structure_from": "HSE06", "calculation": "lattice dynamics at Γ", "values": {"highest phonon at Γ without LO–TO splitting": 106}, "minus_measured": {"highest phonon at Γ without LO–TO splitting": -9}, "vCPU_hours": 0.053, "longest_run": "Our DFT code, HSE06 DFPT Γ-point phonons with their ground state (2 atoms, 5×5×5 k-mesh): 12 s on 16 vCPUs (AMD EPYC)"}, {"method": "HSE06+D3", "program": "our DFT code", "structure_from": "HSE06+D3", "calculation": "lattice dynamics at Γ", "values": {"highest phonon at Γ without LO–TO splitting": 138}, "minus_measured": {"highest phonon at Γ without LO–TO splitting": 23}, "vCPU_hours": 0.093, "longest_run": "Our DFT code, HSE06+D3 DFPT Γ-point phonons with their ground state (2 atoms, 5×5×5 k-mesh): 21 s on 16 vCPUs (AMD EPYC)"}, {"method": "HSEsol", "program": "our DFT code", "structure_from": "HSEsol", "calculation": "lattice dynamics at Γ", "values": {"highest phonon at Γ without LO–TO splitting": 117}, "minus_measured": {"highest phonon at Γ without LO–TO splitting": 2}, "vCPU_hours": 0.12, "longest_run": "Our DFT code, HSEsol DFPT Γ-point phonons with their ground state (2 atoms, 5×5×5 k-mesh): 26 s on 16 vCPUs (AMD EPYC)"}, {"method": "PBE0", "program": "our DFT code", "structure_from": "PBE0", "calculation": "lattice dynamics at Γ", "values": {"highest phonon at Γ without LO–TO splitting": 108}, "minus_measured": {"highest phonon at Γ without LO–TO splitting": -7}, "vCPU_hours": 0.062, "longest_run": "Our DFT code, PBE0 DFPT Γ-point phonons with their ground state (2 atoms, 5×5×5 k-mesh): 14 s on 16 vCPUs (Intel Xeon)"}, {"method": "r²SCAN0", "program": "our DFT code", "structure_from": "r²SCAN0", "calculation": "lattice dynamics at Γ", "values": {"highest phonon at Γ without LO–TO splitting": 115}, "minus_measured": {"highest phonon at Γ without LO–TO splitting": 0}, "vCPU_hours": 0.098, "longest_run": "Our DFT code, r²SCAN0 DFPT Γ-point phonons with their ground state (2 atoms, 5×5×5 k-mesh): 22 s on 16 vCPUs (Intel Xeon)"}, {"method": "r²SCANh", "program": "our DFT code", "structure_from": "r²SCANh", "calculation": "lattice dynamics at Γ", "values": {"highest phonon at Γ without LO–TO splitting": 115}, "minus_measured": {"highest phonon at Γ without LO–TO splitting": 0}, "vCPU_hours": 0.2, "longest_run": "Our DFT code, r²SCANh DFPT Γ-point phonons with their ground state (2 atoms, 5×5×5 k-mesh): 44 s on 16 vCPUs (Intel Xeon)"}]}}